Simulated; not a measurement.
{"formula": "ZrFe2", "space_group": "Fd-3m", "property": "magnetic order and moments", "units": {"net spin moment": "μB per formula unit", "spin moment of Fe": "μB", "spin moment of Zr": "μB"}, "notes": ["A real order can be non-collinear, or repeat over a longer distance than any of the few arrangements that are calculated.", "A measured moment includes the orbital part, which a calculation without spin–orbit coupling leaves out.", "An ordered moment that is measured by neutrons includes the orbital part, and in an antiferromagnet is lowered by zero-point fluctuations of the spins, while a calculated one is the spin within a sphere.", "An atom's calculated moment is the spin within a sphere whose radius is about 0.4 of its shortest bond. That isn't what is measured: in an ionic crystal it leaves out part of the ion's spin, a tenth in one test. So no difference from a measured moment is worked out.", "The measured volume is a single paper's, mostly at room temperature, and other papers' can differ from it by 1 or 2%.", "A ground state's magnetic order is among collinear orders.", "A ground state's net spin moment is of the spins alone.", "A ground state's spin moment of Fe is of the spin within an atomic sphere.", "A ground state's spin moment of Zr is of the spin within an atomic sphere.", "A hybrid's magnetic order is among a few collinear orders from r²SCAN's search.", "Where a quantity has two measured values, the differences are from the first that is of the same thing as the calculation.", "The starting structure is a measured one from the Crystallography Open Database, with 6 atoms in the primitive cell.", "Each ground state has the lowest of a few collinear magnetic orders, which needn't be the real crystal's.", "A method without structure_from relaxed the crystal itself. Its time sums all of its runs on this crystal, with any search of magnetic orders. A method with structure_from starts from that ground state, whose runs its time leaves out, and so does one with relaxed_again_from, which then relaxes the crystal by its own method. Runs on elements and free atoms, which many crystals share, are mostly left out too. Machines differ, so like runs' times can differ severalfold. K-points are counted before symmetry."], "measured": [{"quantity": "magnetic order", "value": "ferromagnetic", "conditions": "by magnetic and Mössbauer measurements", "source": "Muraoka et al., Journal of Physics F: Metal Physics, 1979"}, {"quantity": "net moment", "value": 3.46, "conditions": "at 4.2 K, from the saturation magnetisation, on a single crystal", "source": "Warren et al., Journal of Physics: Condensed Matter, 1992"}, {"quantity": "net moment", "value": 3.14, "conditions": "at 4.2 K", "source": "quoted by Zhang and Zhang, arXiv:1503.06017, 2015"}, {"quantity": "ordered moment of Fe", "value": 2.11, "conditions": "leaving out a diffuse negative magnetisation, at 4.2 K, by polarised neutron diffraction, on a single crystal", "source": "Warren et al., Journal of Physics: Condensed Matter, 1992"}, {"quantity": "ordered moment of Zr", "value": 0.32, "conditions": "opposite to the moments of iron, at 4.2 K, by polarised neutron diffraction, on a single crystal", "source": "Warren et al., Journal of Physics: Condensed Matter, 1992"}], "calculated": {"the local density approximation": [{"method": "LDA", "program": "our DFT code", "values": {"magnetic order": "ferrimagnetic", "net spin moment": 0.58, "spin moment of Fe": 1.21, "spin moment of Zr": 0.11}, "minus_measured": {"net spin moment": -2.88}, "volume_above_measured_percent": -12.0, "vCPU_hours": 0.74, "longest_run": "Our DFT code, LDA single point (12 atoms, 256 k-points, spin-polarised, light settings): 51 s on 4 vCPUs (AMD EPYC)"}], "GGAs": [{"method": "BLYP", "program": "our DFT code", "values": {"magnetic order": "ferromagnetic", "net spin moment": 3.09, "spin moment of Fe": 1.89, "spin moment of Zr": 0.4}, "minus_measured": {"net spin moment": -0.37}, "volume_above_measured_percent": 1.1, "vCPU_hours": 0.36, "longest_run": "Our DFT code, BLYP single point (12 atoms, 500 k-points, spin-polarised): 29 s on 4 vCPUs (AMD EPYC)"}, {"method": "PBE", "program": "our DFT code", "values": {"magnetic order": "ferromagnetic", "net spin moment": 3.07, "spin moment of Fe": 1.89, "spin moment of Zr": 0.41}, "minus_measured": {"net spin moment": -0.39}, "volume_above_measured_percent": -2.4, "vCPU_hours": 0.29, "longest_run": "Our DFT code, PBE single point (12 atoms, 500 k-points, spin-polarised): 30 s on 4 vCPUs (AMD EPYC)"}, {"method": "PBEsol", "program": "our DFT code", "values": {"magnetic order": "ferromagnetic", "net spin moment": 2.92, "spin moment of Fe": 1.73, "spin moment of Zr": 0.32}, "minus_measured": {"net spin moment": -0.54}, "volume_above_measured_percent": -6.8, "vCPU_hours": 0.52, "longest_run": "Our DFT code, PBEsol single point (12 atoms, 256 k-points, spin-polarised, light settings): 44 s on 4 vCPUs (AMD EPYC)"}, {"method": "revPBE", "program": "our DFT code", "values": {"magnetic order": "ferromagnetic", "net spin moment": 3.16, "spin moment of Fe": 2.0, "spin moment of Zr": 0.47}, "minus_measured": {"net spin moment": -0.3}, "volume_above_measured_percent": -0.3, "vCPU_hours": 0.3, "longest_run": "Our DFT code, revPBE single point (12 atoms, 500 k-points, spin-polarised): 29 s on 4 vCPUs (AMD EPYC)"}, {"method": "RPBE", "program": "our DFT code", "values": {"magnetic order": "ferromagnetic", "net spin moment": 3.2, "spin moment of Fe": 2.05, "spin moment of Zr": 0.49}, "minus_measured": {"net spin moment": -0.26}, "volume_above_measured_percent": 0.7, "vCPU_hours": 0.55, "longest_run": "Our DFT code, RPBE single point (12 atoms, 256 k-points, spin-polarised, light settings): 45 s on 4 vCPUs (AMD EPYC)"}], "GGAs with dispersion forces": [{"method": "BEEF-vdW", "program": "VASP 6.6.1", "values": {"magnetic order": "ferrimagnetic", "net spin moment": 3.24, "spin moment of Fe": 2.1, "spin moment of Zr": 0.52}, "minus_measured": {"net spin moment": -0.22}, "volume_above_measured_percent": -0.4}, {"method": "optB86b-vdW", "program": "VASP 6.6.1", "values": {"magnetic order": "ferromagnetic", "net spin moment": 3.01, "spin moment of Fe": 1.82, "spin moment of Zr": 0.36}, "minus_measured": {"net spin moment": -0.45}, "volume_above_measured_percent": -4.9}, {"method": "optB88-vdW", "program": "VASP 6.6.1", "values": {"magnetic order": "ferromagnetic", "net spin moment": 3.0, "spin moment of Fe": 1.82, "spin moment of Zr": 0.38}, "minus_measured": {"net spin moment": -0.46}, "volume_above_measured_percent": -3.5}, {"method": "PBE+D3", "program": "our DFT code", "values": {"magnetic order": "ferromagnetic", "net spin moment": 2.97, "spin moment of Fe": 1.81, "spin moment of Zr": 0.36}, "minus_measured": {"net spin moment": -0.49}, "volume_above_measured_percent": -5.5, "vCPU_hours": 0.31, "longest_run": "Our DFT code, PBE+D3 single point (12 atoms, 500 k-points, spin-polarised): 29 s on 4 vCPUs (AMD EPYC)"}, {"method": "rev-vdW-DF2", "program": "VASP 6.6.1", "values": {"magnetic order": "ferromagnetic", "net spin moment": 3.0, "spin moment of Fe": 1.81, "spin moment of Zr": 0.36}, "minus_measured": {"net spin moment": -0.46}, "volume_above_measured_percent": -4.6}, {"method": "revPBE+D3", "program": "our DFT code", "values": {"magnetic order": "ferromagnetic", "net spin moment": 2.98, "spin moment of Fe": 1.83, "spin moment of Zr": 0.38}, "minus_measured": {"net spin moment": -0.48}, "volume_above_measured_percent": -6.2, "vCPU_hours": 0.53, "longest_run": "Our DFT code, revPBE+D3 single point (12 atoms, 256 k-points, spin-polarised, light settings): 47 s on 4 vCPUs (AMD EPYC)"}, {"method": "rVV10", "program": "VASP 6.6.1", "values": {"magnetic order": "ferromagnetic", "net spin moment": 2.98, "spin moment of Fe": 1.83, "spin moment of Zr": 0.37}, "minus_measured": {"net spin moment": -0.48}, "volume_above_measured_percent": -1.3}, {"method": "vdW-DF-cx", "program": "VASP 6.6.1", "values": {"magnetic order": "ferromagnetic", "net spin moment": 2.99, "spin moment of Fe": 1.79, "spin moment of Zr": 0.34}, "minus_measured": {"net spin moment": -0.47}, "volume_above_measured_percent": -6.1}, {"method": "vdW-DF2", "program": "VASP 6.6.1", "values": {"magnetic order": "ferromagnetic", "net spin moment": 3.05, "spin moment of Fe": 1.91, "spin moment of Zr": 0.43}, "minus_measured": {"net spin moment": -0.41}, "volume_above_measured_percent": 3.2}, {"method": "vdW-DF3-opt2", "program": "VASP 6.6.1", "values": {"magnetic order": "ferromagnetic", "net spin moment": 2.98, "spin moment of Fe": 1.79, "spin moment of Zr": 0.34}, "minus_measured": {"net spin moment": -0.48}, "volume_above_measured_percent": -5.1}], "meta-GGAs": [{"method": "LAK", "program": "VASP 6.6.1", "values": {"magnetic order": "ferrimagnetic", "net spin moment": 3.87, "spin moment of Fe": 2.9, "spin moment of Zr": 0.87}, "minus_measured": {"net spin moment": 0.41}, "volume_above_measured_percent": 8.8}, {"method": "MS2", "program": "VASP 6.6.1", "notes": ["In our tests on magnetic metals, MS2's runs in VASP on one structure settled in states up to 0.17 eV per atom apart."], "values": {"magnetic order": "ferromagnetic", "net spin moment": 3.11, "spin moment of Fe": 1.94, "spin moment of Zr": 0.43}, "minus_measured": {"net spin moment": -0.35}, "volume_above_measured_percent": -4.5}, {"method": "revTPSS", "program": "VASP 6.6.1", "values": {"magnetic order": "ferromagnetic", "net spin moment": 3.09, "spin moment of Fe": 1.89, "spin moment of Zr": 0.38}, "minus_measured": {"net spin moment": -0.37}, "volume_above_measured_percent": -5.5}, {"method": "r²SCAN", "program": "our DFT code", "notes": ["In our tests r²SCAN made most magnetic metals' net moments too large, a few by over half. A weak moment can be several times too large, and even a large one may not be real."], "values": {"magnetic order": "ferrimagnetic", "net spin moment": 3.56, "spin moment of Fe": 2.51, "spin moment of Zr": 0.72}, "minus_measured": {"net spin moment": 0.1}, "volume_above_measured_percent": 0.6, "vCPU_hours": 0.68, "longest_run": "Our DFT code, r²SCAN single point (12 atoms, 216 k-points, spin-polarised, light settings): 52 s on 4 vCPUs (AMD EPYC)"}, {"method": "r²SCAN", "program": "VASP 6.6.1", "notes": ["In our tests r²SCAN made most magnetic metals' net moments too large, a few by over half. A weak moment can be several times too large, and even a large one may not be real."], "values": {"magnetic order": "ferrimagnetic", "net spin moment": 3.57, "spin moment of Fe": 2.52, "spin moment of Zr": 0.72}, "minus_measured": {"net spin moment": 0.11}, "volume_above_measured_percent": 0.5}, {"method": "r²SCAN+D3", "program": "our DFT code", "notes": ["In our tests, without D3, r²SCAN made most magnetic metals' net moments too large, a few by over half. A weak moment can be several times too large, and even a large one may not be real."], "values": {"magnetic order": "ferrimagnetic", "net spin moment": 3.51, "spin moment of Fe": 2.47, "spin moment of Zr": 0.7}, "minus_measured": {"net spin moment": 0.05}, "volume_above_measured_percent": -1.0, "vCPU_hours": 0.71, "longest_run": "Our DFT code, r²SCAN+D3 single point (12 atoms, 256 k-points, spin-polarised, light settings): 48 s on 4 vCPUs (AMD EPYC)"}, {"method": "r²SCAN+D4", "program": "our DFT code", "notes": ["In our tests, without D4, r²SCAN made most magnetic metals' net moments too large, a few by over half. A weak moment can be several times too large, and even a large one may not be real."], "values": {"magnetic order": "ferrimagnetic", "net spin moment": 3.54, "spin moment of Fe": 2.49, "spin moment of Zr": 0.71}, "minus_measured": {"net spin moment": 0.08}, "volume_above_measured_percent": -0.1, "vCPU_hours": 0.63, "longest_run": "Our DFT code, r²SCAN+D4 single point (12 atoms, 256 k-points, spin-polarised, light settings): 52 s on 4 vCPUs (AMD EPYC)"}, {"method": "r²SCAN+rVV10", "program": "our DFT code", "notes": ["In our tests, without rVV10, r²SCAN made most magnetic metals' net moments too large, a few by over half. A weak moment can be several times too large, and even a large one may not be real."], "values": {"magnetic order": "ferrimagnetic", "net spin moment": 3.53, "spin moment of Fe": 2.48, "spin moment of Zr": 0.71}, "minus_measured": {"net spin moment": 0.07}, "volume_above_measured_percent": -0.5, "vCPU_hours": 0.65, "longest_run": "Our DFT code, r²SCAN+rVV10 single point (12 atoms, 216 k-points, spin-polarised, light settings): 45 s on 4 vCPUs (AMD EPYC)"}], "hybrid functionals": [{"method": "B3LYP", "program": "our DFT code", "notes": ["In a magnetic alloy or element, B3LYP has several states of the d orbitals, and one of lower symmetry may lie below this one. In our tests in HSE06 one did in four of eight such metals, by 0.04 to 0.21 eV per atom. Opposed spins can themselves lower the symmetry and reach such a state, so the difference between the two orders may be off by as much."], "values": {"magnetic order": "ferrimagnetic", "net spin moment": 4.01, "spin moment of Fe": 2.85, "spin moment of Zr": 0.86}, "minus_measured": {"net spin moment": 0.55}, "volume_above_measured_percent": 6.7, "vCPU_hours": 8.1, "longest_run": "Our DFT code, B3LYP single point (12 atoms, 64 k-points, spin-polarised): 13 min on 16 vCPUs (Intel Xeon)"}, {"method": "HSE06", "program": "our DFT code", "notes": ["In a magnetic alloy or element, HSE06 has several states of the d orbitals, and one of lower symmetry may lie below this one. In our tests in HSE06 one did in four of eight such metals, by 0.04 to 0.21 eV per atom. Opposed spins can themselves lower the symmetry and reach such a state, so the difference between the two orders may be off by as much."], "values": {"magnetic order": "ferrimagnetic", "net spin moment": 3.99, "spin moment of Fe": 3.03, "spin moment of Zr": 0.97}, "minus_measured": {"net spin moment": 0.53}, "volume_above_measured_percent": 6.2, "vCPU_hours": 3.7, "longest_run": "Our DFT code, HSE06 relaxation (12 atoms, 64 k-points, spin-polarised, 9 steps): 3.4 min on 16 vCPUs (AMD EPYC)"}, {"method": "HSE06+D3", "program": "our DFT code", "notes": ["In a magnetic alloy or element, HSE06+D3 has several states of the d orbitals, and one of lower symmetry may lie below this one. In our tests in HSE06 one did in four of eight such metals, by 0.04 to 0.21 eV per atom. Opposed spins can themselves lower the symmetry and reach such a state, so the difference between the two orders may be off by as much."], "values": {"magnetic order": "ferrimagnetic", "net spin moment": 3.93, "spin moment of Fe": 2.95, "spin moment of Zr": 0.93}, "minus_measured": {"net spin moment": 0.47}, "volume_above_measured_percent": 1.4, "vCPU_hours": 4.0, "longest_run": "Our DFT code, HSE06+D3 relaxation (12 atoms, 64 k-points, spin-polarised, 8 steps): 4.2 min on 16 vCPUs (AMD EPYC)"}, {"method": "HSEsol", "program": "our DFT code", "notes": ["In a magnetic alloy or element, HSEsol has several states of the d orbitals, and one of lower symmetry may lie below this one. In our tests in HSE06 one did in four of eight such metals, by 0.04 to 0.21 eV per atom. Opposed spins can themselves lower the symmetry and reach such a state, so the difference between the two orders may be off by as much."], "values": {"magnetic order": "ferrimagnetic", "net spin moment": 3.94, "spin moment of Fe": 2.94, "spin moment of Zr": 0.92}, "minus_measured": {"net spin moment": 0.48}, "volume_above_measured_percent": 2.3, "vCPU_hours": 5.9, "longest_run": "Our DFT code, HSEsol relaxation (12 atoms, 64 k-points, spin-polarised, 6 steps): 11 min on 16 vCPUs (AMD EPYC)"}, {"method": "PBE0", "program": "our DFT code", "notes": ["In a magnetic alloy or element, PBE0 has several states of the d orbitals, and one of lower symmetry may lie below this one. In our tests in HSE06 one did in four of eight such metals, by 0.04 to 0.21 eV per atom. Opposed spins can themselves lower the symmetry and reach such a state, so the difference between the two orders may be off by as much."], "values": {"magnetic order": "ferrimagnetic", "net spin moment": 3.91, "spin moment of Fe": 3.0, "spin moment of Zr": 0.98}, "minus_measured": {"net spin moment": 0.45}, "volume_above_measured_percent": 5.7, "vCPU_hours": 6.3, "longest_run": "Our DFT code, PBE0 single point (12 atoms, 64 k-points, spin-polarised): 6.7 min on 16 vCPUs (Intel Xeon)"}, {"method": "r²SCAN0", "program": "our DFT code", "notes": ["In a magnetic alloy or element, r²SCAN0 has several states of the d orbitals, and one of lower symmetry may lie below this one. In our tests in HSE06 one did in four of eight such metals, by 0.04 to 0.21 eV per atom. Opposed spins can themselves lower the symmetry and reach such a state, so the difference between the two orders may be off by as much."], "values": {"magnetic order": "ferrimagnetic", "net spin moment": 4.04, "spin moment of Fe": 3.19, "spin moment of Zr": 1.04}, "minus_measured": {"net spin moment": 0.58}, "volume_above_measured_percent": 7.4, "vCPU_hours": 6.5, "longest_run": "Our DFT code, r²SCAN0 relaxation (12 atoms, 64 k-points, spin-polarised, 13 steps): 11 min on 16 vCPUs (Intel Xeon)"}, {"method": "r²SCANh", "program": "our DFT code", "notes": ["In a magnetic alloy or element, r²SCANh has several states of the d orbitals, and one of lower symmetry may lie below this one. In our tests in HSE06 one did in four of eight such metals, by 0.04 to 0.21 eV per atom. Opposed spins can themselves lower the symmetry and reach such a state, so the difference between the two orders may be off by as much."], "values": {"magnetic order": "ferrimagnetic", "net spin moment": 3.89, "spin moment of Fe": 2.89, "spin moment of Zr": 0.9}, "minus_measured": {"net spin moment": 0.43}, "volume_above_measured_percent": 4.0, "vCPU_hours": 3.5, "longest_run": "Our DFT code, r²SCANh single point (12 atoms, 64 k-points, spin-polarised): 3.1 min on 16 vCPUs (AMD EPYC)"}]}, "without_a_value": [{"methods": ["AM05 in VASP", "OFR2 in VASP"], "why": "It gave no result. The electrons did not reach self-consistency."}, {"methods": ["PBE+U in our DFT code"], "why": "Our set-up doesn't run it: PBE+U's Hubbard U and elements' energies were fitted to oxides, and don't hold in an alloy."}, {"methods": ["SCAN in VASP"], "why": "Our set-up doesn't run it."}]}